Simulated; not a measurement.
{"formula": "NbO2", "space_group": "I4_1/a", "property": "cell", "units": {"volume": "Å³ per atom", "a": "Å", "c": "Å"}, "notes": ["The measured volume is a single paper's, mostly at room temperature, and other papers' can differ from it by 1 or 2%.", "A calculated cell leaves out zero-point and thermal expansion, unless its method names them.", "The starting structure is a measured one from the Crystallography Open Database, with 48 atoms in the primitive cell.", "A method without structure_from relaxed the crystal itself. Its time sums all of its runs on this crystal, with any search of magnetic orders. A method with structure_from starts from that ground state, whose runs its time leaves out, and so does one with relaxed_again_from, which then relaxes the crystal by its own method. Runs on elements and free atoms, which many crystals share, are mostly left out too. Machines differ, so like runs' times can differ severalfold. K-points are counted before symmetry."], "caution": "Some of these results are doubtful; see the notes after them.", "measured": [{"quantity": "volume", "value": 11.71, "conditions": "at an unlisted temperature", "source": "Arkiv foer Kemi 19, 435, 1962; COD 1538349"}, {"quantity": "a", "value": 13.7, "conditions": "at an unlisted temperature", "source": "Arkiv foer Kemi 19, 435, 1962; COD 1538349"}, {"quantity": "c", "value": 5.987, "conditions": "at an unlisted temperature", "source": "Arkiv foer Kemi 19, 435, 1962; COD 1538349"}], "calculated": {"learned potentials": [{"method": "MACE-MPA-0 (a learned potential that was trained on PBE), at its own relaxed structure and not DFT's", "program": "UPET 0.3.1; MACE 0.3.16; ASE 3.30", "calculation": "a look by learned potentials", "caution": "Some of these results are doubtful; see the notes after them.", "values": {"volume": 12.23}, "minus_measured": {"volume": 0.52}, "vCPU_hours": 1.2, "longest_run": "The learned potentials MACE-MPA-0, PET-MAD, PET-OMat and PET-OMATPES, relaxation in each (98 atoms): 2.1 min on 4 vCPUs (Intel Xeon)", "time_is_shared_with": ["PET-MAD", "PET-OMATPES", "PET-OMat"]}, {"method": "PET-MAD (a learned potential that was trained on r²SCAN), at its own relaxed structure and not DFT's", "program": "UPET 0.3.1; MACE 0.3.16; ASE 3.30", "calculation": "a look by learned potentials", "caution": "Some of these results are doubtful; see the notes after them.", "values": {"volume": 11.72}, "minus_measured": {"volume": 0.01}, "vCPU_hours": 1.2, "longest_run": "The learned potentials MACE-MPA-0, PET-MAD, PET-OMat and PET-OMATPES, relaxation in each (98 atoms): 2.1 min on 4 vCPUs (Intel Xeon)", "time_is_shared_with": ["PET-OMATPES", "PET-OMat", "MACE-MPA-0"]}, {"method": "PET-OMat (a learned potential that was trained on PBE), at its own relaxed structure and not DFT's", "program": "UPET 0.3.1; MACE 0.3.16; ASE 3.30", "calculation": "a look by learned potentials", "caution": "Some of these results are doubtful; see the notes after them.", "values": {"volume": 12.27}, "minus_measured": {"volume": 0.56}, "vCPU_hours": 1.2, "longest_run": "The learned potentials MACE-MPA-0, PET-MAD, PET-OMat and PET-OMATPES, relaxation in each (98 atoms): 2.1 min on 4 vCPUs (Intel Xeon)", "time_is_shared_with": ["PET-MAD", "PET-OMATPES", "MACE-MPA-0"]}, {"method": "PET-OMATPES (a learned potential that was trained on r²SCAN), at its own relaxed structure and not DFT's", "program": "UPET 0.3.1; MACE 0.3.16; ASE 3.30", "calculation": "a look by learned potentials", "caution": "Some of these results are doubtful; see the notes after them.", "values": {"volume": 12.09}, "minus_measured": {"volume": 0.38}, "vCPU_hours": 1.2, "longest_run": "The learned potentials MACE-MPA-0, PET-MAD, PET-OMat and PET-OMATPES, relaxation in each (98 atoms): 2.1 min on 4 vCPUs (Intel Xeon)", "time_is_shared_with": ["PET-MAD", "PET-OMat", "MACE-MPA-0"]}], "the local density approximation": [{"method": "LDA", "program": "our DFT code", "values": {"volume": 11.34, "a": 13.508, "c": 5.965}, "minus_measured": {"volume": -0.37, "a": -0.192, "c": -0.022}, "volume_above_measured_percent": -3.2, "vCPU_hours": 1.1, "longest_run": "Our DFT code, LDA relaxation (48 atoms, 45 k-points, 13 steps): 82 s on 16 vCPUs (AMD EPYC)"}], "GGAs": [{"method": "AM05", "program": "VASP 6.6.1", "values": {"volume": 11.62, "a": 13.651, "c": 5.987}, "minus_measured": {"volume": -0.09, "a": -0.049, "c": 0.0}, "volume_above_measured_percent": -0.7}, {"method": "BLYP", "program": "our DFT code", "values": {"volume": 12.32, "a": 13.92, "c": 6.104}, "minus_measured": {"volume": 0.61, "a": 0.22, "c": 0.117}, "volume_above_measured_percent": 5.3, "vCPU_hours": 0.82, "longest_run": "Our DFT code, BLYP relaxation (48 atoms, 45 k-points, 11 steps): 70 s on 16 vCPUs (AMD EPYC)"}, {"method": "PBE", "program": "VASP 6.6.1", "values": {"volume": 11.97, "a": 13.785, "c": 6.046}, "minus_measured": {"volume": 0.26, "a": 0.085, "c": 0.059}, "volume_above_measured_percent": 2.2}, {"method": "PBE", "program": "our DFT code", "values": {"volume": 11.96, "a": 13.785, "c": 6.044}, "minus_measured": {"volume": 0.25, "a": 0.085, "c": 0.057}, "volume_above_measured_percent": 2.2, "vCPU_hours": 0.71, "longest_run": "Our DFT code, PBE single point (48 atoms, 24 k-points, spin-polarised): 45 s on 4 vCPUs (AMD EPYC)"}, {"method": "PBEsol", "program": "our DFT code", "values": {"volume": 11.6, "a": 13.629, "c": 5.993}, "minus_measured": {"volume": -0.11, "a": -0.071, "c": 0.006}, "volume_above_measured_percent": -0.9, "vCPU_hours": 1.2, "longest_run": "Our DFT code, PBEsol relaxation (48 atoms, 45 k-points, 14 steps): 2.3 min on 16 vCPUs (Intel Xeon)"}, {"method": "PBEsol", "program": "VASP 6.6.1", "values": {"volume": 11.61, "a": 13.632, "c": 5.995}, "minus_measured": {"volume": -0.1, "a": -0.068, "c": 0.008}, "volume_above_measured_percent": -0.8}, {"method": "revPBE", "program": "our DFT code", "values": {"volume": 12.15, "a": 13.865, "c": 6.066}, "minus_measured": {"volume": 0.44, "a": 0.165, "c": 0.079}, "volume_above_measured_percent": 3.8, "vCPU_hours": 1.1, "longest_run": "Our DFT code, revPBE relaxation (48 atoms, 45 k-points, 10 steps): 2.4 min on 16 vCPUs (Intel Xeon)"}, {"method": "RPBE", "program": "our DFT code", "values": {"volume": 12.22, "a": 13.896, "c": 6.076}, "minus_measured": {"volume": 0.51, "a": 0.196, "c": 0.089}, "volume_above_measured_percent": 4.4, "vCPU_hours": 1.5, "longest_run": "Our DFT code, RPBE relaxation (48 atoms, 45 k-points, 10 steps): 2.5 min on 16 vCPUs (Intel Xeon)"}], "GGAs with dispersion forces": [{"method": "BEEF-vdW", "program": "VASP 6.6.1", "values": {"volume": 12.09, "a": 13.831, "c": 6.066}, "minus_measured": {"volume": 0.38, "a": 0.131, "c": 0.079}, "volume_above_measured_percent": 3.3}, {"method": "optB86b-vdW", "program": "VASP 6.6.1", "values": {"volume": 11.79, "a": 13.707, "c": 6.023}, "minus_measured": {"volume": 0.08, "a": 0.007, "c": 0.036}, "volume_above_measured_percent": 0.7}, {"method": "optB88-vdW", "program": "VASP 6.6.1", "values": {"volume": 11.91, "a": 13.753, "c": 6.043}, "minus_measured": {"volume": 0.2, "a": 0.053, "c": 0.056}, "volume_above_measured_percent": 1.7}, {"method": "PBE+D3", "program": "our DFT code", "values": {"volume": 11.76, "a": 13.7, "c": 6.018}, "minus_measured": {"volume": 0.05, "a": 0.0, "c": 0.031}, "volume_above_measured_percent": 0.5, "vCPU_hours": 0.67, "longest_run": "Our DFT code, PBE+D3 single point (48 atoms, 24 k-points, spin-polarised): 98 s on 4 vCPUs (Intel Xeon)"}, {"method": "rev-vdW-DF2", "program": "VASP 6.6.1", "values": {"volume": 11.8, "a": 13.711, "c": 6.028}, "minus_measured": {"volume": 0.09, "a": 0.011, "c": 0.041}, "volume_above_measured_percent": 0.9}, {"method": "revPBE+D3", "program": "our DFT code", "values": {"volume": 11.74, "a": 13.694, "c": 6.012}, "minus_measured": {"volume": 0.03, "a": -0.006, "c": 0.025}, "volume_above_measured_percent": 0.3, "vCPU_hours": 0.82, "longest_run": "Our DFT code, revPBE+D3 relaxation (48 atoms, 45 k-points, 8 steps): 83 s on 16 vCPUs (Intel Xeon)"}, {"method": "rVV10", "program": "VASP 6.6.1", "values": {"volume": 12.14, "a": 13.83, "c": 6.095}, "minus_measured": {"volume": 0.43, "a": 0.13, "c": 0.108}, "volume_above_measured_percent": 3.7}, {"method": "vdW-DF-cx", "program": "VASP 6.6.1", "values": {"volume": 11.68, "a": 13.665, "c": 6.005}, "minus_measured": {"volume": -0.03, "a": -0.035, "c": 0.018}, "volume_above_measured_percent": -0.2}, {"method": "vdW-DF2", "program": "VASP 6.6.1", "values": {"volume": 12.56, "a": 13.991, "c": 6.158}, "minus_measured": {"volume": 0.85, "a": 0.291, "c": 0.171}, "volume_above_measured_percent": 7.3}, {"method": "vdW-DF3-opt2", "program": "VASP 6.6.1", "values": {"volume": 11.77, "a": 13.695, "c": 6.023}, "minus_measured": {"volume": 0.06, "a": -0.005, "c": 0.036}, "volume_above_measured_percent": 0.5}], "meta-GGAs": [{"method": "LAK", "program": "VASP 6.6.1", "values": {"volume": 12.08, "a": 13.842, "c": 6.052}, "minus_measured": {"volume": 0.37, "a": 0.142, "c": 0.065}, "volume_above_measured_percent": 3.2}, {"method": "MS2", "program": "VASP 6.6.1", "values": {"volume": 11.73, "a": 13.707, "c": 5.993}, "minus_measured": {"volume": 0.02, "a": 0.007, "c": 0.006}, "volume_above_measured_percent": 0.2}, {"method": "revTPSS", "program": "VASP 6.6.1", "values": {"volume": 11.82, "a": 13.732, "c": 6.018}, "minus_measured": {"volume": 0.11, "a": 0.032, "c": 0.031}, "volume_above_measured_percent": 1.0}, {"method": "r²SCAN", "program": "our DFT code", "values": {"volume": 11.76, "a": 13.728, "c": 5.99}, "minus_measured": {"volume": 0.05, "a": 0.028, "c": 0.003}, "volume_above_measured_percent": 0.5, "vCPU_hours": 1.2, "longest_run": "Our DFT code, r²SCAN single point (48 atoms, 24 k-points, spin-polarised, light settings): 1.7 min on 16 vCPUs (Intel Xeon)"}, {"method": "r²SCAN", "program": "VASP 6.6.1", "values": {"volume": 11.76, "a": 13.728, "c": 5.992}, "minus_measured": {"volume": 0.05, "a": 0.028, "c": 0.005}, "volume_above_measured_percent": 0.5}, {"method": "r²SCAN", "program": "ABINIT 10.8.3", "values": {"volume": 11.74, "a": 13.721, "c": 5.988}, "minus_measured": {"volume": 0.03, "a": 0.021, "c": 0.001}, "volume_above_measured_percent": 0.3}, {"method": "r²SCAN+D3", "program": "our DFT code", "values": {"volume": 11.68, "a": 13.694, "c": 5.978}, "minus_measured": {"volume": -0.03, "a": -0.006, "c": -0.009}, "volume_above_measured_percent": -0.2, "vCPU_hours": 1.3, "longest_run": "Our DFT code, r²SCAN+D3 single point (48 atoms, 24 k-points, spin-polarised, light settings): 2.0 min on 16 vCPUs (Intel Xeon)"}, {"method": "r²SCAN+D4", "program": "our DFT code", "values": {"volume": 11.7, "a": 13.7, "c": 5.982}, "minus_measured": {"volume": -0.01, "a": 0.0, "c": -0.005}, "volume_above_measured_percent": -0.1, "vCPU_hours": 1.0, "longest_run": "Our DFT code, r²SCAN+D4 relaxation (48 atoms, 45 k-points, 7 steps): 60 s on 16 vCPUs (AMD EPYC)"}, {"method": "r²SCAN+rVV10", "program": "our DFT code", "values": {"volume": 11.68, "a": 13.692, "c": 5.984}, "minus_measured": {"volume": -0.03, "a": -0.008, "c": -0.003}, "volume_above_measured_percent": -0.2, "vCPU_hours": 1.6, "longest_run": "Our DFT code, r²SCAN+rVV10 relaxation (48 atoms, 45 k-points, 10 steps): 93 s on 16 vCPUs (AMD EPYC)"}, {"method": "SCAN", "program": "VASP 6.6.1", "values": {"volume": 11.72, "a": 13.7, "c": 5.994}, "minus_measured": {"volume": 0.01, "a": 0.0, "c": 0.007}, "volume_above_measured_percent": 0.1}], "hybrid functionals": [{"method": "B3LYP", "program": "our DFT code", "values": {"volume": 11.96, "a": 13.829, "c": 6.003}, "minus_measured": {"volume": 0.25, "a": 0.129, "c": 0.016}, "volume_above_measured_percent": 2.2, "vCPU_hours": 24, "longest_run": "Our DFT code, B3LYP relaxation (48 atoms, 3×3×3 k-mesh, 8 steps): 17 min on 32 vCPUs (Intel Xeon)"}, {"method": "HSE06", "program": "our DFT code", "values": {"volume": 11.63, "a": 13.711, "c": 5.938}, "minus_measured": {"volume": -0.08, "a": 0.011, "c": -0.049}, "volume_above_measured_percent": -0.6, "vCPU_hours": 22, "longest_run": "Our DFT code, HSE06 relaxation (48 atoms, 3×3×3 k-mesh, 7 steps): 15 min on 32 vCPUs (AMD EPYC)"}, {"method": "HSE06", "program": "VASP 6.6.1", "values": {"volume": 11.62, "a": 13.705, "c": 5.941}, "minus_measured": {"volume": -0.09, "a": 0.005, "c": -0.046}, "volume_above_measured_percent": -0.7}, {"method": "HSE06+D3", "program": "our DFT code", "values": {"volume": 11.42, "a": 13.626, "c": 5.904}, "minus_measured": {"volume": -0.29, "a": -0.074, "c": -0.083}, "volume_above_measured_percent": -2.4, "vCPU_hours": 19, "longest_run": "Our DFT code, HSE06+D3 relaxation (48 atoms, 3×3×3 k-mesh, 9 steps): 14 min on 32 vCPUs (AMD EPYC)"}, {"method": "HSEsol", "program": "our DFT code", "values": {"volume": 11.41, "a": 13.62, "c": 5.905}, "minus_measured": {"volume": -0.3, "a": -0.08, "c": -0.082}, "volume_above_measured_percent": -2.5, "vCPU_hours": 20, "longest_run": "Our DFT code, HSEsol relaxation (48 atoms, 3×3×3 k-mesh, 7 steps): 13 min on 32 vCPUs (Intel Xeon)"}, {"method": "PBE0", "program": "our DFT code", "values": {"volume": 11.64, "a": 13.716, "c": 5.938}, "minus_measured": {"volume": -0.07, "a": 0.016, "c": -0.049}, "volume_above_measured_percent": -0.6, "vCPU_hours": 26, "longest_run": "Our DFT code, PBE0 relaxation (48 atoms, 3×3×3 k-mesh, 7 steps): 16 min on 32 vCPUs (Intel Xeon)"}, {"method": "r²SCAN0", "program": "our DFT code", "values": {"volume": 11.54, "a": 13.686, "c": 5.917}, "minus_measured": {"volume": -0.17, "a": -0.014, "c": -0.07}, "volume_above_measured_percent": -1.4, "vCPU_hours": 32, "longest_run": "Our DFT code, r²SCAN0 relaxation (48 atoms, 3×3×3 k-mesh, 9 steps): 30 min on 32 vCPUs (Intel Xeon)"}, {"method": "r²SCANh", "program": "our DFT code", "values": {"volume": 11.67, "a": 13.714, "c": 5.958}, "minus_measured": {"volume": -0.04, "a": 0.014, "c": -0.029}, "volume_above_measured_percent": -0.3, "vCPU_hours": 24, "longest_run": "Our DFT code, r²SCANh relaxation (48 atoms, 3×3×3 k-mesh, 6 steps): 17 min on 32 vCPUs (Intel Xeon)"}]}, "without_a_value": [{"methods": ["r²SCAN-L in VASP"], "why": "Our set-up doesn't run it."}, {"methods": ["OFR2 in VASP"], "why": "Our set-up doesn't run it."}], "notes_on_the_results": {"notes_on_several_methods": [{"methods": ["MACE-MPA-0 (a learned potential that was trained on PBE), at its own relaxed structure and not DFT's", "PET-MAD (a learned potential that was trained on r²SCAN), at its own relaxed structure and not DFT's", "PET-OMat (a learned potential that was trained on PBE), at its own relaxed structure and not DFT's", "PET-OMATPES (a learned potential that was trained on r²SCAN), at its own relaxed structure and not DFT's"], "note": "The two that learned r²SCAN differ by 3% in volume, so the structure above is doubtful, and the other's may be the nearer to r²SCAN's own."}]}}